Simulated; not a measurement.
{"formula": "TaV2", "space_group": "Fd-3m", "property": "cell", "units": {"volume": "Å³ per atom", "a": "Å"}, "notes": ["The measured volume is a single paper's, mostly at room temperature, and other papers' can differ from it by 1 or 2%.", "A calculated cell leaves out zero-point and thermal expansion, unless its method names them.", "The starting structure is a measured one from the Crystallography Open Database, with 6 atoms in the primitive cell.", "Each ground state has the lowest of a few collinear magnetic orders, which needn't be the real crystal's.", "A method without structure_from relaxed the crystal itself. Its time sums all of its runs on this crystal, with any search of magnetic orders. A method with structure_from starts from that ground state, whose runs its time leaves out, and so does one with relaxed_again_from, which then relaxes the crystal by its own method. Runs on elements and free atoms, which many crystals share, are mostly left out too. Machines differ, so like runs' times can differ severalfold. K-points are counted before symmetry."], "measured": [{"quantity": "volume", "value": 15.29, "conditions": "at an unlisted temperature", "source": "Vestnik Moskovskogo Universiteta, Khimiya 11, 696, 1970; COD 1527465"}, {"quantity": "a", "value": 7.16, "conditions": "at an unlisted temperature", "source": "Vestnik Moskovskogo Universiteta, Khimiya 11, 696, 1970; COD 1527465"}], "calculated": {"the local density approximation": [{"method": "LDA", "program": "our DFT code", "values": {"volume": 14.21, "a": 6.986}, "minus_measured": {"volume": -1.08, "a": -0.174}, "volume_above_measured_percent": -7.1, "magnetic_order": "none", "vCPU_hours": 0.14, "longest_run": "Our DFT code, LDA single point (12 atoms, 256 k-points, spin-polarised, light settings): 29 s on 4 vCPUs (Intel Xeon)"}], "GGAs": [{"method": "AM05", "program": "VASP 6.6.1", "values": {"volume": 14.56, "a": 7.044}, "minus_measured": {"volume": -0.73, "a": -0.116}, "volume_above_measured_percent": -4.8, "magnetic_order": "none"}, {"method": "BLYP", "program": "our DFT code", "values": {"volume": 15.55, "a": 7.2}, "minus_measured": {"volume": 0.26, "a": 0.04}, "volume_above_measured_percent": 1.7, "magnetic_order": "none", "vCPU_hours": 0.19, "longest_run": "Our DFT code, BLYP single point (12 atoms, 256 k-points, spin-polarised, light settings): 38 s on 4 vCPUs (Intel Xeon)"}, {"method": "PBE", "program": "our DFT code", "values": {"volume": 15.12, "a": 7.132}, "minus_measured": {"volume": -0.17, "a": -0.028}, "volume_above_measured_percent": -1.2, "magnetic_order": "none", "vCPU_hours": 0.16, "longest_run": "Our DFT code, PBE single point (12 atoms, 256 k-points, spin-polarised, light settings): 35 s on 4 vCPUs (Intel Xeon)"}, {"method": "PBEsol", "program": "our DFT code", "values": {"volume": 14.6, "a": 7.051}, "minus_measured": {"volume": -0.69, "a": -0.109}, "volume_above_measured_percent": -4.5, "magnetic_order": "none", "vCPU_hours": 0.14, "longest_run": "Our DFT code, PBEsol single point (12 atoms, 256 k-points, spin-polarised, light settings): 34 s on 4 vCPUs (Intel Xeon)"}, {"method": "revPBE", "program": "our DFT code", "values": {"volume": 15.33, "a": 7.166}, "minus_measured": {"volume": 0.04, "a": 0.006}, "volume_above_measured_percent": 0.3, "magnetic_order": "none", "vCPU_hours": 0.19, "longest_run": "Our DFT code, revPBE single point (12 atoms, 216 k-points, spin-polarised, light settings): 40 s on 4 vCPUs (Intel Xeon)"}, {"method": "RPBE", "program": "our DFT code", "values": {"volume": 15.42, "a": 7.18}, "minus_measured": {"volume": 0.13, "a": 0.02}, "volume_above_measured_percent": 0.8, "magnetic_order": "none", "vCPU_hours": 0.18, "longest_run": "Our DFT code, RPBE single point (12 atoms, 216 k-points, spin-polarised, light settings): 36 s on 4 vCPUs (Intel Xeon)"}, {"method": "PBEsol, at 300 K with vibrations, on the crystal relaxed again in that", "program": "Our DFT code; the learned potential PET-OMAD; the learned potential PET-MAD; the learned potential PET-OMat", "relaxed_again_from": "r²SCAN", "calculation": "quasi-harmonic phonons", "notes": ["Learned potentials only chose its wavevectors and screened its stability."], "values": {"volume": 14.71}, "details": {"volume": "and 14.60 without them"}, "minus_measured": {"volume": -0.58}, "vCPU_hours": 1.9, "longest_run": "Our DFT code, PBEsol single point (24 atoms, 96 k-points): 41 s on 16 vCPUs (AMD EPYC)"}], "GGAs with dispersion forces": [{"method": "BEEF-vdW", "program": "VASP 6.6.1", "values": {"volume": 15.14, "a": 7.136}, "minus_measured": {"volume": -0.15, "a": -0.024}, "volume_above_measured_percent": -1.0, "magnetic_order": "none"}, {"method": "optB86b-vdW", "program": "VASP 6.6.1", "values": {"volume": 14.79, "a": 7.08}, "minus_measured": {"volume": -0.5, "a": -0.08}, "volume_above_measured_percent": -3.3, "magnetic_order": "none"}, {"method": "optB88-vdW", "program": "VASP 6.6.1", "values": {"volume": 14.96, "a": 7.107}, "minus_measured": {"volume": -0.33, "a": -0.053}, "volume_above_measured_percent": -2.2, "magnetic_order": "none"}, {"method": "PBE+D3", "program": "our DFT code", "values": {"volume": 14.57, "a": 7.045}, "minus_measured": {"volume": -0.72, "a": -0.115}, "volume_above_measured_percent": -4.8, "magnetic_order": "none", "vCPU_hours": 0.13, "longest_run": "Our DFT code, PBE+D3 single point (12 atoms, 216 k-points, spin-polarised, light settings): 26 s on 4 vCPUs (Intel Xeon)"}, {"method": "rev-vdW-DF2", "program": "VASP 6.6.1", "values": {"volume": 14.83, "a": 7.087}, "minus_measured": {"volume": -0.46, "a": -0.073}, "volume_above_measured_percent": -3.0, "magnetic_order": "none"}, {"method": "revPBE+D3", "program": "our DFT code", "values": {"volume": 14.32, "a": 7.004}, "minus_measured": {"volume": -0.97, "a": -0.156}, "volume_above_measured_percent": -6.4, "magnetic_order": "none", "vCPU_hours": 0.16, "longest_run": "Our DFT code, revPBE+D3 single point (12 atoms, 256 k-points, spin-polarised, light settings): 41 s on 4 vCPUs (Intel Xeon)"}, {"method": "rVV10", "program": "VASP 6.6.1", "values": {"volume": 15.31, "a": 7.162}, "minus_measured": {"volume": 0.02, "a": 0.002}, "volume_above_measured_percent": 0.1, "magnetic_order": "none"}, {"method": "vdW-DF-cx", "program": "VASP 6.6.1", "values": {"volume": 14.64, "a": 7.056}, "minus_measured": {"volume": -0.65, "a": -0.104}, "volume_above_measured_percent": -4.3, "magnetic_order": "none"}, {"method": "vdW-DF2", "program": "VASP 6.6.1", "values": {"volume": 15.82, "a": 7.241}, "minus_measured": {"volume": 0.53, "a": 0.081}, "volume_above_measured_percent": 3.4, "magnetic_order": "none"}, {"method": "vdW-DF3-opt2", "program": "VASP 6.6.1", "values": {"volume": 14.77, "a": 7.078}, "minus_measured": {"volume": -0.52, "a": -0.082}, "volume_above_measured_percent": -3.4, "magnetic_order": "none"}], "meta-GGAs": [{"method": "MS2", "program": "VASP 6.6.1", "values": {"volume": 14.72, "a": 7.07}, "minus_measured": {"volume": -0.57, "a": -0.09}, "volume_above_measured_percent": -3.7, "magnetic_order": "none"}, {"method": "OFR2", "program": "VASP 6.6.1", "values": {"volume": 14.72, "a": 7.07}, "minus_measured": {"volume": -0.57, "a": -0.09}, "volume_above_measured_percent": -3.7, "magnetic_order": "none"}, {"method": "revTPSS", "program": "VASP 6.6.1", "values": {"volume": 14.7, "a": 7.066}, "minus_measured": {"volume": -0.59, "a": -0.094}, "volume_above_measured_percent": -3.9, "magnetic_order": "none"}, {"method": "r²SCAN", "program": "our DFT code", "values": {"volume": 14.91, "a": 7.099}, "minus_measured": {"volume": -0.38, "a": -0.061}, "volume_above_measured_percent": -2.5, "magnetic_order": "none", "vCPU_hours": 0.18, "longest_run": "Our DFT code, r²SCAN single point (12 atoms, 256 k-points, spin-polarised, light settings): 24 s on 4 vCPUs (AMD EPYC)"}, {"method": "r²SCAN", "program": "VASP 6.6.1", "values": {"volume": 14.91, "a": 7.099}, "minus_measured": {"volume": -0.38, "a": -0.061}, "volume_above_measured_percent": -2.5, "magnetic_order": "none"}, {"method": "r²SCAN+D3", "program": "our DFT code", "values": {"volume": 14.66, "a": 7.06}, "minus_measured": {"volume": -0.63, "a": -0.1}, "volume_above_measured_percent": -4.1, "magnetic_order": "none", "vCPU_hours": 0.22, "longest_run": "Our DFT code, r²SCAN+D3 single point (12 atoms, 216 k-points, spin-polarised, light settings): 43 s on 4 vCPUs (Intel Xeon)"}, {"method": "r²SCAN+D4", "program": "our DFT code", "values": {"volume": 14.84, "a": 7.088}, "minus_measured": {"volume": -0.45, "a": -0.072}, "volume_above_measured_percent": -3.0, "magnetic_order": "none", "vCPU_hours": 0.25, "longest_run": "Our DFT code, r²SCAN+D4 single point (12 atoms, 256 k-points, spin-polarised, light settings): 47 s on 4 vCPUs (Intel Xeon)"}, {"method": "r²SCAN+rVV10", "program": "our DFT code", "values": {"volume": 14.8, "a": 7.081}, "minus_measured": {"volume": -0.49, "a": -0.079}, "volume_above_measured_percent": -3.3, "magnetic_order": "none", "vCPU_hours": 0.19, "longest_run": "Our DFT code, r²SCAN+rVV10 single point (12 atoms, 216 k-points, spin-polarised, light settings): 25 s on 4 vCPUs (AMD EPYC)"}, {"method": "SCAN", "program": "VASP 6.6.1", "values": {"volume": 14.68, "a": 7.064}, "minus_measured": {"volume": -0.61, "a": -0.096}, "volume_above_measured_percent": -4.0, "magnetic_order": "none"}, {"method": "r²SCAN, at 300 K with vibrations", "program": "Our DFT code; the learned potential PET-OMAD; the learned potential PET-MAD; the learned potential PET-OMat", "structure_from": "r²SCAN", "calculation": "quasi-harmonic phonons", "notes": ["Learned potentials only chose its wavevectors and screened its stability."], "values": {"volume": 15.02}, "details": {"volume": "and 14.91 without them"}, "minus_measured": {"volume": -0.27}, "vCPU_hours": 2.2, "longest_run": "Our DFT code, r²SCAN single point (24 atoms, 80 k-points): 84 s on 16 vCPUs (Intel Xeon)"}], "hybrid functionals": [{"method": "B3LYP", "program": "our DFT code", "values": {"volume": 15.11, "a": 7.131}, "minus_measured": {"volume": -0.18, "a": -0.029}, "volume_above_measured_percent": -1.2, "magnetic_order": "ferromagnetic, too faint to trust", "vCPU_hours": 2.4, "longest_run": "Our DFT code, B3LYP relaxation (6 atoms, 5×5×5 k-mesh, spin-polarised, 4 steps): 2.4 min on 16 vCPUs (AMD EPYC)"}, {"method": "HSE06", "program": "our DFT code", "values": {"volume": 14.76, "a": 7.075}, "minus_measured": {"volume": -0.53, "a": -0.085}, "volume_above_measured_percent": -3.5, "magnetic_order": "ferromagnetic, too faint to trust", "vCPU_hours": 1.6, "longest_run": "Our DFT code, HSE06 relaxation (6 atoms, 5×5×5 k-mesh, spin-polarised, 4 steps): 1.9 min on 16 vCPUs (AMD EPYC)"}, {"method": "HSE06+D3", "program": "our DFT code", "values": {"volume": 14.06, "a": 6.962}, "minus_measured": {"volume": -1.23, "a": -0.198}, "volume_above_measured_percent": -8.1, "magnetic_order": "ferromagnetic, too faint to trust", "vCPU_hours": 1.4, "longest_run": "Our DFT code, HSE06+D3 relaxation (6 atoms, 5×5×5 k-mesh, spin-polarised, 5 steps): 94 s on 16 vCPUs (AMD EPYC)"}, {"method": "HSEsol", "program": "our DFT code", "values": {"volume": 14.43, "a": 7.022}, "minus_measured": {"volume": -0.86, "a": -0.138}, "volume_above_measured_percent": -5.7, "magnetic_order": "ferromagnetic, too faint to trust", "vCPU_hours": 2.3, "longest_run": "Our DFT code, HSEsol relaxation (6 atoms, 5×5×5 k-mesh, spin-polarised, 5 steps): 4.0 min on 16 vCPUs (Intel Xeon)"}, {"method": "PBE0", "program": "our DFT code", "values": {"volume": 14.76, "a": 7.076}, "minus_measured": {"volume": -0.53, "a": -0.084}, "volume_above_measured_percent": -3.5, "magnetic_order": "none", "vCPU_hours": 0.95, "longest_run": "Our DFT code, PBE0 single point (6 atoms, 5×5×5 k-mesh, spin-polarised): 91 s on 16 vCPUs (Intel Xeon)"}, {"method": "r²SCAN0", "program": "our DFT code", "values": {"volume": 15.33, "a": 7.166}, "minus_measured": {"volume": 0.04, "a": 0.006}, "volume_above_measured_percent": 0.2, "magnetic_order": "ferrimagnetic", "vCPU_hours": 1.3, "longest_run": "Our DFT code, r²SCAN0 relaxation (6 atoms, 5×5×5 k-mesh, spin-polarised, 5 steps): 1.7 min on 16 vCPUs (AMD EPYC)"}, {"method": "r²SCANh", "program": "our DFT code", "values": {"volume": 14.82, "a": 7.085}, "minus_measured": {"volume": -0.47, "a": -0.075}, "volume_above_measured_percent": -3.1, "magnetic_order": "ferromagnetic, too faint to trust", "vCPU_hours": 1.6, "longest_run": "Our DFT code, r²SCANh relaxation (6 atoms, 5×5×5 k-mesh, 4 steps): 2.7 min on 16 vCPUs (AMD EPYC)"}]}, "without_a_value": [{"methods": ["LAK in VASP"], "why": "It gave no result. The electrons did not reach self-consistency."}, {"methods": ["PBE+U in our DFT code"], "why": "Our set-up doesn't run it: PBE+U's Hubbard U and elements' energies were fitted to oxides, and don't hold in an alloy."}, {"methods": ["AFQMC on the volume, on r²SCAN in our DFT code"], "why": "Our set-up doesn't run it: AFQMC isn't set up for Ta, for want of an atomic dataset with which its Hartree–Fock and RPA parts are known to be sound."}]}